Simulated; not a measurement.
{"formula": "MgO", "space_group": "Fm-3m", "property": "heat capacity and entropy", "units": {"heat capacity": "J/(K·mol of atoms)", "standard entropy": "J/(K·mol of atoms)"}, "notes": ["A measured heat capacity is at constant pressure, and so tends to lie above one at constant volume. It also includes any share of the spins and of the conduction electrons.", "A measured entropy includes any share of the spins and of the conduction electrons, and what expansion adds, which a value at a fixed volume leaves out.", "The starting structure is a measured one from the Crystallography Open Database, with 2 atoms in the primitive cell.", "A method without structure_from relaxed the crystal itself. Its time sums all of its runs on this crystal, with any search of magnetic orders. A method with structure_from starts from that ground state, whose runs its time leaves out, and so does one with relaxed_again_from, which then relaxes the crystal by its own method. Runs on elements and free atoms, which many crystals share, are mostly left out too. Machines differ, so like runs' times can differ severalfold. K-points are counted before symmetry."], "measured": [{"quantity": "heat capacity", "value": 18.6, "conditions": "at 300 K", "source": "quoted by Nath et al., arXiv:1603.06924, 2016"}, {"quantity": "standard entropy", "value": 13.5, "conditions": "at 298 K", "source": "quoted by the CRC Handbook of Chemistry and Physics, 2000"}], "calculated": {"learned potentials": [{"method": "PET-MAD", "program": "the learned potential PET-MAD", "relaxed_again_from": "r²SCAN", "calculation": "harmonic phonons in a learned potential", "qualified_as": {"heat capacity": "harmonic, at constant volume, on a structure that the potential relaxed and DFT didn't, at 298 K", "standard entropy": "harmonic, on a structure that the potential relaxed and DFT didn't, at 298 K"}, "values": {"heat capacity": 18.3, "standard entropy": 13.4}, "minus_measured": {"heat capacity": -0.3, "standard entropy": -0.1}, "vCPU_hours": 0.03, "longest_run": "phonopy, phonon spectrum and thermal properties from given force constants (2 atoms): 2 s on 4 vCPUs (AMD EPYC)"}, {"method": "PET-MAD, quasi-harmonic to first order, at constant pressure, on a structure that the potential relaxed and DFT didn't, at 300 K", "program": "the learned potential PET-MAD", "relaxed_again_from": "r²SCAN", "calculation": "quasi-harmonic phonons in a learned potential", "values": {"heat capacity": 18.8}, "minus_measured": {"heat capacity": 0.2}, "vCPU_hours": 0.056, "longest_run": "The learned potential PET-MAD, relaxation, and quasi-harmonic phonons in supercells (2-atom unit cell): 35 s on 4 vCPUs (AMD EPYC)"}, {"method": "PET-OMAD", "program": "the learned potential PET-OMAD", "relaxed_again_from": "r²SCAN", "calculation": "harmonic phonons in a learned potential", "qualified_as": {"heat capacity": "harmonic, at constant volume, on a structure that the potential relaxed and DFT didn't, at 298 K", "standard entropy": "harmonic, on a structure that the potential relaxed and DFT didn't, at 298 K"}, "values": {"heat capacity": 18.6, "standard entropy": 13.8}, "minus_measured": {"heat capacity": 0.0, "standard entropy": 0.3}, "vCPU_hours": 0.028, "longest_run": "phonopy, phonon spectrum and thermal properties from given force constants (2 atoms): 2 s on 4 vCPUs (AMD EPYC)"}, {"method": "PET-OMAD, quasi-harmonic to first order, at constant pressure, on a structure that the potential relaxed and DFT didn't, at 300 K", "program": "the learned potential PET-OMAD", "relaxed_again_from": "r²SCAN", "calculation": "quasi-harmonic phonons in a learned potential", "values": {"heat capacity": 19.2}, "minus_measured": {"heat capacity": 0.6}, "vCPU_hours": 0.046, "longest_run": "The learned potential PET-OMAD, relaxation, and quasi-harmonic phonons in supercells (2-atom unit cell): 30 s on 4 vCPUs (AMD EPYC)"}, {"method": "PET-OMat", "program": "the learned potential PET-OMat", "relaxed_again_from": "r²SCAN", "calculation": "harmonic phonons in a learned potential", "qualified_as": {"heat capacity": "harmonic, at constant volume, on a structure that the potential relaxed and DFT didn't, at 298 K", "standard entropy": "harmonic, on a structure that the potential relaxed and DFT didn't, at 298 K"}, "values": {"heat capacity": 18.9, "standard entropy": 14.5}, "minus_measured": {"heat capacity": 0.3, "standard entropy": 1.0}, "vCPU_hours": 0.028, "longest_run": "phonopy, phonon spectrum and thermal properties from given force constants (2 atoms): 2 s on 4 vCPUs (AMD EPYC)"}, {"method": "PET-OMat, quasi-harmonic to first order, at constant pressure, on a structure that the potential relaxed and DFT didn't, at 300 K", "program": "the learned potential PET-OMat", "relaxed_again_from": "r²SCAN", "calculation": "quasi-harmonic phonons in a learned potential", "values": {"heat capacity": 19.4}, "minus_measured": {"heat capacity": 0.8}, "vCPU_hours": 0.049, "longest_run": "The learned potential PET-OMat, relaxation, and quasi-harmonic phonons in supercells (2-atom unit cell): 32 s on 4 vCPUs (AMD EPYC)"}], "GGAs": [{"method": "PBEsol, quasi-harmonic to first order, at constant pressure, with the electrons' part, if any, at 300 K, on the crystal relaxed again in that", "program": "The DFT code; the learned potential PET-OMAD; the learned potential PET-MAD; the learned potential PET-OMat", "relaxed_again_from": "r²SCAN", "calculation": "quasi-harmonic phonons", "notes": ["Learned potentials only chose its wavevectors and screened its stability."], "values": {"heat capacity": 19.2}, "minus_measured": {"heat capacity": 0.6}, "vCPU_hours": 0.15, "longest_run": "PBEsol single point (8 atoms, 128 k-points): 8 s on 4 vCPUs (Intel Xeon)"}], "meta-GGAs": [{"method": "r²SCAN, quasi-harmonic to first order, at constant pressure, with the electrons' part, if any, at 300 K", "program": "The DFT code; the learned potential PET-OMAD; the learned potential PET-MAD; the learned potential PET-OMat", "structure_from": "r²SCAN", "calculation": "quasi-harmonic phonons", "notes": ["Learned potentials only chose its wavevectors and screened its stability."], "values": {"heat capacity": 18.8}, "minus_measured": {"heat capacity": 0.2}, "vCPU_hours": 0.26, "longest_run": "r²SCAN single point (8 atoms, 128 k-points): 31 s on 4 vCPUs (Intel Xeon)"}]}}